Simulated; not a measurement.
{"formula": "FeSe2", "space_group": "Pnnm", "property": "formation and cohesive energy", "units": {"formation energy": "eV per atom", "cohesive energy": "eV per atom"}, "notes": ["A measured enthalpy of formation is usually for about 298 K, and from the elements in their standard states. It includes zero-point motion and the heat that the compound and its elements take up from 0 K, which a calculated formation energy leaves out.", "The measured volume is a single paper's, mostly at room temperature, and other papers' can differ from it by 1 or 2%.", "The starting structure is a measured one from the Crystallography Open Database, with 6 atoms in the primitive cell.", "Each ground state has the lowest of a few collinear magnetic orders, which needn't be the real crystal's.", "A method without structure_from relaxed the crystal itself. Its time sums all of its runs on this crystal, with any search of magnetic orders. A method with structure_from starts from that ground state, whose runs its time leaves out, and so does one with relaxed_again_from, which then relaxes the crystal by its own method. Runs on elements and free atoms, which many crystals share, are mostly left out too. Machines differ, so like runs' times can differ severalfold. K-points are counted before symmetry."], "measured": [{"quantity": "enthalpy of formation", "value": -0.376, "conditions": "give or take 0.052, at 298 K, taken here to be of the form with space group Pnnm", "source": "quoted by Matulová et al., International Journal of Molecular Sciences, 2022"}, {"quantity": "cohesive energy", "value": 3.45, "conditions": "as an enthalpy, which we made from the first enthalpy of formation above and the elements' measured enthalpies of atomisation at 298 K", "source": "for the elements, McBride et al., NASA Glenn Coefficients for Calculating Thermodynamic Properties of Individual Species, 2002; Grønvold et al., The Actinide Chalcogenides, 1984, as quoted by Chandrasekharaiah and Margrave, J. Phys. Chem. Ref. Data 23, 499, 1994", "remark": "Vibrations, and the free atoms' spin–orbit coupling, usually put such a value below the cohesive energy that is calculated without them, most of all with light or with heavy elements."}], "calculated": {"the local density approximation": [{"method": "LDA", "program": "our DFT code", "notes": ["Its PAW files were made for PBE, and in tests two programs' LDA formation energies typically differed by 0.01 eV per atom, and by 0.02 in oxides."], "values": {"formation energy": -0.478}, "minus_measured": {"formation energy": -0.102}, "volume_above_measured_percent": -6.2, "magnetic_order": "none", "vCPU_hours": 0.66, "longest_run": "Our DFT code, LDA single point (12 atoms, 189 k-points, spin-polarised, light settings): 3.0 min on 4 vCPUs (Intel Xeon)"}], "GGAs": [{"method": "AM05", "program": "VASP 6.6.1", "values": {"formation energy": -0.425}, "minus_measured": {"formation energy": -0.049}, "volume_above_measured_percent": -4.2, "magnetic_order": "none", "notes_on_the_results": {"notes": ["Its formation energy is from hcp Fe (space group P6_3/mmc, antiferromagnetic in AM05, unlike the real metal; AM05 puts this form 46 meV per atom lower than bcc Fe) and trigonal Se (space group P3_121)."]}}, {"method": "BLYP", "program": "our DFT code", "values": {"formation energy": -0.238}, "minus_measured": {"formation energy": 0.138}, "volume_above_measured_percent": 8.4, "magnetic_order": "none", "vCPU_hours": 2.7, "longest_run": "Our DFT code, BLYP single point, with its SCF unconverged (12 atoms, 189 k-points, spin-polarised, light settings): 8.9 min on 4 vCPUs (Intel Xeon)"}, {"method": "PBE", "program": "our DFT code", "values": {"formation energy": -0.357}, "minus_measured": {"formation energy": 0.019}, "volume_above_measured_percent": 0.8, "magnetic_order": "none", "vCPU_hours": 0.13, "longest_run": "Our DFT code, PBE single point (12 atoms, 150 k-points, spin-polarised, light settings): 13 s on 4 vCPUs (AMD EPYC)"}, {"method": "PBEsol", "program": "our DFT code", "values": {"formation energy": -0.456}, "minus_measured": {"formation energy": -0.08}, "volume_above_measured_percent": -3.9, "magnetic_order": "none", "vCPU_hours": 0.15, "longest_run": "Our DFT code, PBEsol single point (12 atoms, 189 k-points, spin-polarised, light settings): 16 s on 4 vCPUs (AMD EPYC)", "notes_on_the_results": {"notes": ["Its formation energy is from hcp Fe (space group P6_3/mmc, antiferromagnetic in PBEsol, unlike the real metal; PBEsol puts this form 37 meV per atom lower than bcc Fe) and trigonal Se (space group P3_121)."]}}, {"method": "revPBE", "program": "our DFT code", "values": {"formation energy": -0.249}, "minus_measured": {"formation energy": 0.127}, "volume_above_measured_percent": 2.6, "magnetic_order": "none", "vCPU_hours": 2.2, "longest_run": "Our DFT code, revPBE single point (6 atoms, 280 k-points, spin-polarised, light settings): 5.7 min on 4 vCPUs (Intel Xeon)"}, {"method": "RPBE", "program": "our DFT code", "values": {"formation energy": -0.214}, "minus_measured": {"formation energy": 0.162}, "volume_above_measured_percent": 3.3, "magnetic_order": "none", "vCPU_hours": 2.5, "longest_run": "Our DFT code, RPBE single point (6 atoms, 280 k-points, spin-polarised, light settings): 5.7 min on 4 vCPUs (Intel Xeon)"}], "GGAs with dispersion forces": [{"method": "BEEF-vdW", "program": "VASP 6.6.1", "values": {"formation energy": -0.259}, "minus_measured": {"formation energy": 0.117}, "volume_above_measured_percent": 3.1, "magnetic_order": "none"}, {"method": "optB88-vdW", "program": "VASP 6.6.1", "values": {"formation energy": -0.389}, "minus_measured": {"formation energy": -0.013}, "volume_above_measured_percent": 2.1, "magnetic_order": "none"}, {"method": "PBE+D3", "program": "our DFT code", "values": {"formation energy": -0.448}, "minus_measured": {"formation energy": -0.072}, "volume_above_measured_percent": -2.6, "magnetic_order": "none", "vCPU_hours": 0.73, "longest_run": "Our DFT code, PBE+D3 single point (12 atoms, 189 k-points, spin-polarised, light settings): 2.4 min on 4 vCPUs (Intel Xeon)"}, {"method": "rev-vdW-DF2", "program": "VASP 6.6.1", "values": {"formation energy": -0.413}, "minus_measured": {"formation energy": -0.037}, "volume_above_measured_percent": -0.4, "magnetic_order": "none"}, {"method": "revPBE+D3", "program": "our DFT code", "values": {"formation energy": -0.478}, "minus_measured": {"formation energy": -0.102}, "volume_above_measured_percent": -4.0, "magnetic_order": "none", "vCPU_hours": 0.79, "longest_run": "Our DFT code, revPBE+D3 single point (12 atoms, 189 k-points, spin-polarised, light settings): 2.6 min on 4 vCPUs (Intel Xeon)"}, {"method": "rVV10", "program": "VASP 6.6.1", "values": {"formation energy": -0.3}, "minus_measured": {"formation energy": 0.076}, "volume_above_measured_percent": 5.3, "magnetic_order": "none"}, {"method": "vdW-DF-cx", "program": "VASP 6.6.1", "values": {"formation energy": -0.435}, "minus_measured": {"formation energy": -0.059}, "volume_above_measured_percent": -2.2, "magnetic_order": "none"}, {"method": "vdW-DF2", "program": "VASP 6.6.1", "values": {"formation energy": -0.242}, "minus_measured": {"formation energy": 0.134}, "volume_above_measured_percent": 13.7, "magnetic_order": "none"}, {"method": "vdW-DF3-opt2", "program": "VASP 6.6.1", "values": {"formation energy": -0.425}, "minus_measured": {"formation energy": -0.049}, "volume_above_measured_percent": -0.8, "magnetic_order": "none"}], "meta-GGAs": [{"method": "LAK", "program": "VASP 6.6.1", "notes": ["The ground state's runs didn't search the filling of the open d or f shell, so a state of lower energy, perhaps with a gap, may have been missed."], "values": {"formation energy": -0.242}, "minus_measured": {"formation energy": 0.134}, "volume_above_measured_percent": 30.2, "magnetic_order": "antiferromagnetic"}, {"method": "MS2", "program": "VASP 6.6.1", "values": {"formation energy": -0.51}, "minus_measured": {"formation energy": -0.134}, "volume_above_measured_percent": -0.7, "magnetic_order": "none"}, {"method": "OFR2", "program": "VASP 6.6.1", "notes": ["In our tests this functional took one or more elements, which it isn't run on, to energies that seem too low by over 0.1 eV per atom. A compound could do the same."], "values": {"formation energy": -0.437}, "minus_measured": {"formation energy": -0.061}, "volume_above_measured_percent": -2.2, "magnetic_order": "none"}, {"method": "revTPSS", "program": "VASP 6.6.1", "notes": ["In our tests this functional took one or more elements, which it isn't run on, to energies that seem too low by over 0.1 eV per atom. A compound could do the same."], "values": {"formation energy": -0.373}, "minus_measured": {"formation energy": 0.003}, "volume_above_measured_percent": -2.3, "magnetic_order": "none"}, {"method": "r²SCAN", "program": "our DFT code", "values": {"formation energy": -0.301, "cohesive energy": 3.54}, "minus_measured": {"formation energy": 0.075, "cohesive energy": 0.09}, "volume_above_measured_percent": -0.4, "magnetic_order": "none", "vCPU_hours": 0.32, "longest_run": "Our DFT code, r²SCAN relaxation (6 atoms, 320 k-points, spin-polarised, 7 steps): 21 s on 16 vCPUs (AMD EPYC)"}, {"method": "r²SCAN", "program": "VASP 6.6.1", "values": {"formation energy": -0.3, "cohesive energy": 3.54}, "minus_measured": {"formation energy": 0.076, "cohesive energy": 0.09}, "volume_above_measured_percent": -0.5, "magnetic_order": "none"}, {"method": "r²SCAN+D3", "program": "our DFT code", "values": {"formation energy": -0.35}, "minus_measured": {"formation energy": 0.026}, "volume_above_measured_percent": -1.9, "magnetic_order": "none", "vCPU_hours": 1.6, "longest_run": "Our DFT code, r²SCAN+D3 relaxation (6 atoms, 350 k-points, spin-polarised, 22 steps): 2.7 min on 16 vCPUs (AMD EPYC)"}, {"method": "r²SCAN+D4", "program": "our DFT code", "values": {"formation energy": -0.34}, "minus_measured": {"formation energy": 0.036}, "volume_above_measured_percent": -1.5, "magnetic_order": "none", "vCPU_hours": 1.2, "longest_run": "Our DFT code, r²SCAN+D4 single point (6 atoms, 90 k-points, spin-polarised): 2.3 min on 4 vCPUs (Intel Xeon)"}, {"method": "r²SCAN+rVV10", "program": "our DFT code", "values": {"formation energy": -0.341, "cohesive energy": 3.78}, "minus_measured": {"formation energy": 0.035, "cohesive energy": 0.33}, "volume_above_measured_percent": -1.5, "magnetic_order": "none", "vCPU_hours": 0.3, "longest_run": "Our DFT code, r²SCAN+rVV10 relaxation (6 atoms, 350 k-points, spin-polarised, 6 steps): 17 s on 16 vCPUs (AMD EPYC)"}], "hybrid functionals": [{"method": "B3LYP", "program": "our DFT code", "values": {"formation energy": -0.213}, "minus_measured": {"formation energy": 0.163}, "volume_above_measured_percent": 7.0, "magnetic_order": "none", "vCPU_hours": 1.4, "longest_run": "Our DFT code, B3LYP single point (6 atoms, 72 k-points, spin-polarised): 2.0 min on 16 vCPUs (Intel Xeon)"}, {"method": "HSE06", "program": "our DFT code", "values": {"formation energy": -0.246}, "minus_measured": {"formation energy": 0.13}, "volume_above_measured_percent": 0.1, "magnetic_order": "none", "vCPU_hours": 1.5, "longest_run": "Our DFT code, HSE06 single point (6 atoms, 72 k-points, spin-polarised): 1.9 min on 16 vCPUs (AMD EPYC)"}, {"method": "HSE06+D3", "program": "our DFT code", "values": {"formation energy": -0.377}, "minus_measured": {"formation energy": -0.001}, "volume_above_measured_percent": -4.2, "magnetic_order": "none", "vCPU_hours": 3.1, "longest_run": "Our DFT code, HSE06+D3 single point (6 atoms, 72 k-points, spin-polarised): 1.7 min on 16 vCPUs (Intel Xeon)"}, {"method": "HSEsol", "program": "our DFT code", "values": {"formation energy": -0.338}, "minus_measured": {"formation energy": 0.038}, "volume_above_measured_percent": -3.7, "magnetic_order": "none", "vCPU_hours": 2.4, "longest_run": "Our DFT code, HSEsol single point with band energies (6 atoms, 192 k-points, bands at 6 k-points): 2.7 min on 16 vCPUs (Intel Xeon)"}, {"method": "PBE0", "program": "our DFT code", "values": {"formation energy": -0.256}, "minus_measured": {"formation energy": 0.12}, "volume_above_measured_percent": 0.2, "magnetic_order": "none", "vCPU_hours": 1.3, "longest_run": "Our DFT code, PBE0 single point (6 atoms, 72 k-points, spin-polarised): 65 s on 16 vCPUs (AMD EPYC)"}, {"method": "r²SCAN0", "program": "our DFT code", "values": {"formation energy": -0.207}, "minus_measured": {"formation energy": 0.169}, "volume_above_measured_percent": 1.9, "magnetic_order": "none", "vCPU_hours": 1.4, "longest_run": "Our DFT code, r²SCAN0 single point (6 atoms, 72 k-points, spin-polarised): 75 s on 16 vCPUs (AMD EPYC)"}, {"method": "r²SCANh", "program": "our DFT code", "values": {"formation energy": -0.241}, "minus_measured": {"formation energy": 0.135}, "volume_above_measured_percent": -0.3, "magnetic_order": "none", "vCPU_hours": 1.5, "longest_run": "Our DFT code, r²SCANh single point (6 atoms, 72 k-points, spin-polarised): 2.2 min on 16 vCPUs (AMD EPYC)"}]}, "without_a_value": [{"methods": ["optB86b-vdW in VASP"], "why": "It ran, and gave no value of this that we count. Its report says: Elemental Fe couldn't be calculated in optB86b-vdW, so there is no formation energy."}, {"methods": ["PBE+U in our DFT code"], "why": "It ran, and gave no value of this that we count."}, {"methods": ["SCAN in VASP"], "why": "Our set-up doesn't run it."}]}